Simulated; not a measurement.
{"formula": "LaGaO3", "space_group": "Pnma", "property": "cell", "units": {"volume": "Å³ per atom", "a": "Å", "b": "Å", "c": "Å"}, "notes": ["The measured volume is a single paper's, mostly at room temperature, and other papers' can differ from it by 1 or 2%.", "A calculated cell leaves out zero-point and thermal expansion, unless its method names them.", "The starting structure is a measured one from the Crystallography Open Database, with 20 atoms in the primitive cell.", "A method without structure_from relaxed the crystal itself. Its time sums all of its runs on this crystal, with any search of magnetic orders. A method with structure_from starts from that ground state, whose runs its time leaves out, and so does one with relaxed_again_from, which then relaxes the crystal by its own method. Runs on elements and free atoms, which many crystals share, are mostly left out too. Machines differ, so like runs' times can differ severalfold. K-points are counted before symmetry."], "measured": [{"quantity": "volume", "value": 11.78, "conditions": "at an unlisted temperature", "source": "Vasylechko et al., Materials Research Bulletin 35, 333, 2000; COD 1526869"}, {"quantity": "a", "value": 5.49, "conditions": "at an unlisted temperature", "source": "Vasylechko et al., Materials Research Bulletin 35, 333, 2000; COD 1526869"}, {"quantity": "b", "value": 7.771, "conditions": "at an unlisted temperature", "source": "Vasylechko et al., Materials Research Bulletin 35, 333, 2000; COD 1526869"}, {"quantity": "c", "value": 5.523, "conditions": "at an unlisted temperature", "source": "Vasylechko et al., Materials Research Bulletin 35, 333, 2000; COD 1526869"}], "calculated": {"the local density approximation": [{"method": "LDA", "program": "our DFT code", "values": {"volume": 11.38, "a": 5.431, "b": 7.681, "c": 5.458}, "minus_measured": {"volume": -0.4, "a": -0.059, "b": -0.09, "c": -0.065}, "volume_above_measured_percent": -3.4, "vCPU_hours": 0.07, "longest_run": "Our DFT code, LDA relaxation (20 atoms, 36 k-points, 7 steps): 23 s on 4 vCPUs (AMD EPYC)"}], "GGAs": [{"method": "AM05", "program": "VASP 6.6.1", "values": {"volume": 11.79, "a": 5.51, "b": 7.78, "c": 5.501}, "minus_measured": {"volume": 0.01, "a": 0.02, "b": 0.009, "c": -0.022}, "volume_above_measured_percent": 0.1}, {"method": "BLYP", "program": "our DFT code", "values": {"volume": 12.71, "a": 5.675, "b": 7.973, "c": 5.618}, "minus_measured": {"volume": 0.93, "a": 0.185, "b": 0.202, "c": 0.095}, "volume_above_measured_percent": 7.9, "vCPU_hours": 0.087, "longest_run": "Our DFT code, BLYP relaxation (20 atoms, 36 k-points, 10 steps): 38 s on 4 vCPUs (AMD EPYC)"}, {"method": "PBE", "program": "VASP 6.6.1", "values": {"volume": 12.25, "a": 5.59, "b": 7.884, "c": 5.561}, "minus_measured": {"volume": 0.47, "a": 0.1, "b": 0.113, "c": 0.038}, "volume_above_measured_percent": 4.0}, {"method": "PBE", "program": "our DFT code", "values": {"volume": 12.23, "a": 5.586, "b": 7.879, "c": 5.56}, "minus_measured": {"volume": 0.45, "a": 0.096, "b": 0.108, "c": 0.037}, "volume_above_measured_percent": 3.8, "vCPU_hours": 0.12, "longest_run": "Our DFT code, PBE relaxation (20 atoms, 36 k-points, 8 steps): 52 s on 4 vCPUs (Intel Xeon)"}, {"method": "PBEsol", "program": "our DFT code", "values": {"volume": 11.74, "a": 5.497, "b": 7.766, "c": 5.501}, "minus_measured": {"volume": -0.04, "a": 0.007, "b": -0.005, "c": -0.022}, "volume_above_measured_percent": -0.3, "vCPU_hours": 0.066, "longest_run": "Our DFT code, PBEsol relaxation (20 atoms, 36 k-points, 7 steps): 24 s on 4 vCPUs (AMD EPYC)"}, {"method": "PBEsol", "program": "VASP 6.6.1", "values": {"volume": 11.77, "a": 5.503, "b": 7.774, "c": 5.502}, "minus_measured": {"volume": -0.01, "a": 0.013, "b": 0.003, "c": -0.021}, "volume_above_measured_percent": -0.1}, {"method": "revPBE", "program": "our DFT code", "values": {"volume": 12.49, "a": 5.635, "b": 7.933, "c": 5.588}, "minus_measured": {"volume": 0.71, "a": 0.145, "b": 0.162, "c": 0.065}, "volume_above_measured_percent": 6.0, "vCPU_hours": 0.077, "longest_run": "Our DFT code, revPBE relaxation (20 atoms, 36 k-points, 8 steps): 31 s on 4 vCPUs (AMD EPYC)"}, {"method": "RPBE", "program": "our DFT code", "values": {"volume": 12.59, "a": 5.653, "b": 7.955, "c": 5.599}, "minus_measured": {"volume": 0.81, "a": 0.163, "b": 0.184, "c": 0.076}, "volume_above_measured_percent": 6.9, "vCPU_hours": 0.077, "longest_run": "Our DFT code, RPBE relaxation (20 atoms, 36 k-points, 8 steps): 26 s on 4 vCPUs (AMD EPYC)"}, {"method": "PBEsol, at 300 K with vibrations, on the crystal relaxed again in that", "program": "Our DFT code; the learned potential PET-MAD; the learned potential PET-OMat", "relaxed_again_from": "r²SCAN", "calculation": "quasi-harmonic phonons", "notes": ["Learned potentials only chose its wavevectors and screened its stability."], "values": {"volume": 11.87}, "details": {"volume": "and 11.74 without them"}, "minus_measured": {"volume": 0.09}, "vCPU_hours": 0.9, "longest_run": "Our DFT code, PBEsol single point (40 atoms, 24 k-points): 30 s on 4 vCPUs (AMD EPYC)"}], "GGAs with dispersion forces": [{"method": "BEEF-vdW", "program": "VASP 6.6.1", "values": {"volume": 12.38, "a": 5.603, "b": 7.917, "c": 5.583}, "minus_measured": {"volume": 0.6, "a": 0.113, "b": 0.146, "c": 0.06}, "volume_above_measured_percent": 5.1}, {"method": "optB86b-vdW", "program": "VASP 6.6.1", "values": {"volume": 11.97, "a": 5.53, "b": 7.82, "c": 5.534}, "minus_measured": {"volume": 0.19, "a": 0.04, "b": 0.049, "c": 0.011}, "volume_above_measured_percent": 1.6}, {"method": "optB88-vdW", "program": "VASP 6.6.1", "values": {"volume": 12.11, "a": 5.554, "b": 7.851, "c": 5.553}, "minus_measured": {"volume": 0.33, "a": 0.064, "b": 0.08, "c": 0.03}, "volume_above_measured_percent": 2.8}, {"method": "PBE+D3", "program": "our DFT code", "values": {"volume": 11.97, "a": 5.536, "b": 7.82, "c": 5.531}, "minus_measured": {"volume": 0.19, "a": 0.046, "b": 0.049, "c": 0.008}, "volume_above_measured_percent": 1.6, "vCPU_hours": 0.12, "longest_run": "Our DFT code, PBE+D3 relaxation (20 atoms, 36 k-points, 8 steps): 50 s on 4 vCPUs (Intel Xeon)"}, {"method": "rev-vdW-DF2", "program": "VASP 6.6.1", "values": {"volume": 12.0, "a": 5.535, "b": 7.827, "c": 5.538}, "minus_measured": {"volume": 0.22, "a": 0.045, "b": 0.056, "c": 0.015}, "volume_above_measured_percent": 1.8}, {"method": "revPBE+D3", "program": "our DFT code", "values": {"volume": 11.98, "a": 5.538, "b": 7.823, "c": 5.532}, "minus_measured": {"volume": 0.2, "a": 0.048, "b": 0.052, "c": 0.009}, "volume_above_measured_percent": 1.7, "vCPU_hours": 0.074, "longest_run": "Our DFT code, revPBE+D3 relaxation (20 atoms, 36 k-points, 8 steps): 28 s on 4 vCPUs (AMD EPYC)"}, {"method": "rVV10", "program": "VASP 6.6.1", "values": {"volume": 12.43, "a": 5.606, "b": 7.921, "c": 5.6}, "minus_measured": {"volume": 0.65, "a": 0.116, "b": 0.15, "c": 0.077}, "volume_above_measured_percent": 5.5}, {"method": "vdW-DF-cx", "program": "VASP 6.6.1", "values": {"volume": 11.82, "a": 5.505, "b": 7.786, "c": 5.518}, "minus_measured": {"volume": 0.04, "a": 0.015, "b": 0.015, "c": -0.005}, "volume_above_measured_percent": 0.4}, {"method": "vdW-DF2", "program": "VASP 6.6.1", "values": {"volume": 13.01, "a": 5.713, "b": 8.038, "c": 5.668}, "minus_measured": {"volume": 1.23, "a": 0.223, "b": 0.267, "c": 0.145}, "volume_above_measured_percent": 10.5}, {"method": "vdW-DF3-opt2", "program": "VASP 6.6.1", "values": {"volume": 11.94, "a": 5.525, "b": 7.812, "c": 5.532}, "minus_measured": {"volume": 0.16, "a": 0.035, "b": 0.041, "c": 0.009}, "volume_above_measured_percent": 1.3}], "meta-GGAs": [{"method": "LAK", "program": "VASP 6.6.1", "values": {"volume": 12.2, "a": 5.561, "b": 7.875, "c": 5.569}, "minus_measured": {"volume": 0.42, "a": 0.071, "b": 0.104, "c": 0.046}, "volume_above_measured_percent": 3.5}, {"method": "MS2", "program": "VASP 6.6.1", "values": {"volume": 11.79, "a": 5.5, "b": 7.785, "c": 5.508}, "minus_measured": {"volume": 0.01, "a": 0.01, "b": 0.014, "c": -0.015}, "volume_above_measured_percent": 0.1}, {"method": "revTPSS", "program": "VASP 6.6.1", "values": {"volume": 11.91, "a": 5.514, "b": 7.8, "c": 5.539}, "minus_measured": {"volume": 0.13, "a": 0.024, "b": 0.029, "c": 0.016}, "volume_above_measured_percent": 1.1}, {"method": "r²SCAN", "program": "our DFT code", "values": {"volume": 11.82, "a": 5.501, "b": 7.782, "c": 5.522}, "minus_measured": {"volume": 0.04, "a": 0.011, "b": 0.011, "c": -0.001}, "volume_above_measured_percent": 0.3, "vCPU_hours": 0.13, "longest_run": "Our DFT code, r²SCAN relaxation (20 atoms, 36 k-points, 7 steps): 47 s on 4 vCPUs (AMD EPYC)"}, {"method": "r²SCAN", "program": "VASP 6.6.1", "values": {"volume": 11.86, "a": 5.511, "b": 7.793, "c": 5.526}, "minus_measured": {"volume": 0.08, "a": 0.021, "b": 0.022, "c": 0.003}, "volume_above_measured_percent": 0.7}, {"method": "r²SCAN", "program": "ABINIT 10.8.3", "values": {"volume": 11.87, "a": 5.507, "b": 7.794, "c": 5.532}, "minus_measured": {"volume": 0.09, "a": 0.017, "b": 0.023, "c": 0.009}, "volume_above_measured_percent": 0.8}, {"method": "r²SCAN+D3", "program": "our DFT code", "values": {"volume": 11.71, "a": 5.481, "b": 7.754, "c": 5.51}, "minus_measured": {"volume": -0.07, "a": -0.009, "b": -0.017, "c": -0.013}, "volume_above_measured_percent": -0.6, "vCPU_hours": 0.11, "longest_run": "Our DFT code, r²SCAN+D3 relaxation (20 atoms, 36 k-points, 6 steps): 27 s on 4 vCPUs (AMD EPYC)"}, {"method": "r²SCAN+D4", "program": "our DFT code", "values": {"volume": 11.73, "a": 5.485, "b": 7.76, "c": 5.511}, "minus_measured": {"volume": -0.05, "a": -0.005, "b": -0.011, "c": -0.012}, "volume_above_measured_percent": -0.4, "vCPU_hours": 0.13, "longest_run": "Our DFT code, r²SCAN+D4 relaxation (20 atoms, 36 k-points, 6 steps): 32 s on 4 vCPUs (AMD EPYC)"}, {"method": "r²SCAN+rVV10", "program": "our DFT code", "values": {"volume": 11.71, "a": 5.48, "b": 7.752, "c": 5.512}, "minus_measured": {"volume": -0.07, "a": -0.01, "b": -0.019, "c": -0.011}, "volume_above_measured_percent": -0.6, "vCPU_hours": 0.21, "longest_run": "Our DFT code, r²SCAN+rVV10 single point (20 atoms, 36 k-points, spin-polarised): 25 s on 4 vCPUs (AMD EPYC)"}, {"method": "r²SCAN, at 300 K with vibrations", "program": "Our DFT code; the learned potential PET-MAD; the learned potential PET-OMat", "structure_from": "r²SCAN", "calculation": "quasi-harmonic phonons", "notes": ["Learned potentials only chose its wavevectors and screened its stability."], "values": {"volume": 11.95}, "details": {"volume": "and 11.82 without them"}, "minus_measured": {"volume": 0.17}, "vCPU_hours": 1.6, "longest_run": "Our DFT code, r²SCAN single point (40 atoms, 16 k-points): 27 s on 16 vCPUs (Intel Xeon)"}], "hybrid functionals": [{"method": "B3LYP", "program": "our DFT code", "values": {"volume": 12.21, "a": 5.583, "b": 7.871, "c": 5.557}, "minus_measured": {"volume": 0.43, "a": 0.093, "b": 0.1, "c": 0.034}, "volume_above_measured_percent": 3.6, "vCPU_hours": 1.3, "longest_run": "Our DFT code, B3LYP relaxation (20 atoms, 18 k-points, 7 steps): 3.4 min on 16 vCPUs (Intel Xeon)"}, {"method": "HSE06", "program": "our DFT code", "values": {"volume": 11.8, "a": 5.509, "b": 7.783, "c": 5.504}, "minus_measured": {"volume": 0.02, "a": 0.019, "b": 0.012, "c": -0.019}, "volume_above_measured_percent": 0.2, "vCPU_hours": 1.6, "longest_run": "Our DFT code, HSE06 relaxation (20 atoms, 18 k-points, 5 steps): 4.7 min on 16 vCPUs (Intel Xeon)"}, {"method": "HSE06", "program": "VASP 6.6.1", "values": {"volume": 11.82, "a": 5.515, "b": 7.787, "c": 5.505}, "minus_measured": {"volume": 0.04, "a": 0.025, "b": 0.016, "c": -0.018}, "volume_above_measured_percent": 0.3}, {"method": "HSE06+D3", "program": "our DFT code", "values": {"volume": 11.47, "a": 5.448, "b": 7.701, "c": 5.469}, "minus_measured": {"volume": -0.31, "a": -0.042, "b": -0.07, "c": -0.054}, "volume_above_measured_percent": -2.6, "vCPU_hours": 1.7, "longest_run": "Our DFT code, HSE06+D3 relaxation (20 atoms, 18 k-points, 6 steps): 4.3 min on 16 vCPUs (AMD EPYC)"}, {"method": "HSEsol", "program": "our DFT code", "values": {"volume": 11.48, "a": 5.451, "b": 7.705, "c": 5.469}, "minus_measured": {"volume": -0.3, "a": -0.039, "b": -0.066, "c": -0.054}, "volume_above_measured_percent": -2.5, "vCPU_hours": 1.2, "longest_run": "Our DFT code, HSEsol relaxation (20 atoms, 18 k-points, 6 steps): 2.6 min on 16 vCPUs (AMD EPYC)"}, {"method": "PBE0", "program": "our DFT code", "values": {"volume": 11.8, "a": 5.507, "b": 7.782, "c": 5.505}, "minus_measured": {"volume": 0.02, "a": 0.017, "b": 0.011, "c": -0.018}, "volume_above_measured_percent": 0.1, "vCPU_hours": 0.86, "longest_run": "Our DFT code, PBE0 relaxation (20 atoms, 18 k-points, 5 steps): 95 s on 16 vCPUs (AMD EPYC)"}, {"method": "r²SCAN0", "program": "our DFT code", "values": {"volume": 11.59, "a": 5.464, "b": 7.73, "c": 5.49}, "minus_measured": {"volume": -0.19, "a": -0.026, "b": -0.041, "c": -0.033}, "volume_above_measured_percent": -1.6, "vCPU_hours": 0.94, "longest_run": "Our DFT code, r²SCAN0 relaxation (20 atoms, 18 k-points, 6 steps): 2.0 min on 16 vCPUs (AMD EPYC)"}, {"method": "r²SCANh", "program": "our DFT code", "values": {"volume": 11.73, "a": 5.486, "b": 7.761, "c": 5.508}, "minus_measured": {"volume": -0.05, "a": -0.004, "b": -0.01, "c": -0.015}, "volume_above_measured_percent": -0.5, "vCPU_hours": 0.93, "longest_run": "Our DFT code, r²SCANh relaxation (20 atoms, 18 k-points, 6 steps): 95 s on 16 vCPUs (AMD EPYC)"}]}, "without_a_value": [{"methods": ["SCAN in VASP"], "why": "It gave no result. The electrons did not reach self-consistency."}, {"methods": ["r²SCAN-L in VASP"], "why": "Our set-up doesn't run it."}, {"methods": ["OFR2 in VASP"], "why": "Our set-up doesn't run it."}, {"methods": ["AFQMC on the volume, on r²SCAN in our DFT code"], "why": "Our set-up doesn't run it: AFQMC isn't set up for La, for want of an atomic dataset with which its Hartree–Fock and RPA parts are known to be sound."}]}